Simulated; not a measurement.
{"formula": "Tl2O", "space_group": "R-3m", "property": "cell", "units": {"volume": "Å³ per atom", "a": "Å", "c": "Å"}, "notes": ["The measured volume is a single paper's, mostly at room temperature, and other papers' can differ from it by 1 or 2%.", "A calculated cell leaves out zero-point and thermal expansion, unless its method names them.", "The starting structure is a measured one from the Crystallography Open Database, with 6 atoms in the primitive cell.", "A method without structure_from relaxed the crystal itself. Its time sums all of its runs on this crystal, with any search of magnetic orders. A method with structure_from starts from that ground state, whose runs its time leaves out, and so does one with relaxed_again_from, which then relaxes the crystal by its own method. Runs on elements and free atoms, which many crystals share, are mostly left out too. Machines differ, so like runs' times can differ severalfold. K-points are counted before symmetry."], "caution": "Some of these results are doubtful; see the notes after them.", "measured": [{"quantity": "volume", "value": 22.51, "conditions": "at an unlisted temperature", "source": "Sabrowsky, Zeitschrift für anorganische und allgemeine Chemie 381, 266, 1971; COD 1528007"}, {"quantity": "a", "value": 3.516, "conditions": "at an unlisted temperature", "source": "Sabrowsky, Zeitschrift für anorganische und allgemeine Chemie 381, 266, 1971; COD 1528007"}, {"quantity": "c", "value": 37.84, "conditions": "at an unlisted temperature", "source": "Sabrowsky, Zeitschrift für anorganische und allgemeine Chemie 381, 266, 1971; COD 1528007"}], "calculated": {"learned potentials": [{"method": "MACE-MPA-0 (a learned potential that was trained on PBE), at its own relaxed structure and not DFT's", "program": "UPET 0.3.1; MACE 0.3.16; ASE 3.30", "calculation": "a look by learned potentials", "notes": ["If its parts are held together only weakly, the volume can be far off, since the energy then changes little with the gaps between them and no potential has dispersion."], "values": {"volume": 26.63}, "minus_measured": {"volume": 4.12}, "vCPU_hours": 0.29, "longest_run": "The learned potentials MACE-MPA-0, PET-MAD, PET-OMat and PET-OMATPES, relaxation in each (8 atoms): 48 s on 4 vCPUs (AMD EPYC)", "time_is_shared_with": ["PET-MAD", "PET-OMATPES"]}, {"method": "PET-MAD (a learned potential that was trained on r²SCAN), at its own relaxed structure and not DFT's", "program": "UPET 0.3.1; MACE 0.3.16; ASE 3.30", "calculation": "a look by learned potentials", "notes": ["If its parts are held together only weakly, the volume can be far off, since the energy then changes little with the gaps between them and no potential has dispersion."], "values": {"volume": 23.73}, "minus_measured": {"volume": 1.22}, "vCPU_hours": 0.29, "longest_run": "The learned potentials MACE-MPA-0, PET-MAD, PET-OMat and PET-OMATPES, relaxation in each (8 atoms): 48 s on 4 vCPUs (AMD EPYC)", "time_is_shared_with": ["PET-OMATPES", "MACE-MPA-0"]}, {"method": "PET-OMATPES (a learned potential that was trained on r²SCAN), at its own relaxed structure and not DFT's", "program": "UPET 0.3.1; MACE 0.3.16; ASE 3.30", "calculation": "a look by learned potentials", "notes": ["If its parts are held together only weakly, the volume can be far off, since the energy then changes little with the gaps between them and no potential has dispersion."], "values": {"volume": 23.75}, "minus_measured": {"volume": 1.24}, "vCPU_hours": 0.29, "longest_run": "The learned potentials MACE-MPA-0, PET-MAD, PET-OMat and PET-OMATPES, relaxation in each (8 atoms): 48 s on 4 vCPUs (AMD EPYC)", "time_is_shared_with": ["PET-MAD", "MACE-MPA-0"]}], "the local density approximation": [{"method": "LDA", "program": "our DFT code", "values": {"volume": 21.15, "a": 3.442, "c": 37.118}, "minus_measured": {"volume": -1.36, "a": -0.074, "c": -0.722}, "volume_above_measured_percent": -6.0, "vCPU_hours": 0.097, "longest_run": "Our DFT code, LDA relaxation (6 atoms, 128 k-points, 9 steps): 18 s on 4 vCPUs (AMD EPYC)"}], "GGAs": [{"method": "AM05", "program": "VASP 6.6.1", "values": {"volume": 23.32, "a": 3.532, "c": 38.844}, "minus_measured": {"volume": 0.81, "a": 0.016, "c": 1.004}, "volume_above_measured_percent": 3.6}, {"method": "BLYP", "program": "our DFT code", "caution": "Some of these results are doubtful; see the notes after them.", "values": {"volume": 49.38}, "minus_measured": {"volume": 26.87}, "volume_above_measured_percent": 119.4, "vCPU_hours": 0.15, "longest_run": "Our DFT code, BLYP relaxation, unconverged (6 atoms, 128 k-points, 30 steps): 90 s on 4 vCPUs (AMD EPYC)"}, {"method": "PBE", "program": "VASP 6.6.1", "values": {"volume": 25.28, "a": 3.624, "c": 40.011}, "minus_measured": {"volume": 2.77, "a": 0.108, "c": 2.171}, "volume_above_measured_percent": 12.3}, {"method": "PBE", "program": "our DFT code", "values": {"volume": 25.23, "a": 3.622, "c": 39.969}, "minus_measured": {"volume": 2.72, "a": 0.106, "c": 2.129}, "volume_above_measured_percent": 12.1, "vCPU_hours": 0.068, "longest_run": "Our DFT code, PBE relaxation (6 atoms, 256 k-points, 5 steps): 19 s on 4 vCPUs (AMD EPYC)"}, {"method": "PBEsol", "program": "our DFT code", "values": {"volume": 22.39, "a": 3.507, "c": 37.834}, "minus_measured": {"volume": -0.12, "a": -0.009, "c": -0.006}, "volume_above_measured_percent": -0.5, "vCPU_hours": 0.084, "longest_run": "Our DFT code, PBEsol relaxation (6 atoms, 128 k-points, 8 steps): 17 s on 4 vCPUs (AMD EPYC)"}, {"method": "PBEsol", "program": "VASP 6.6.1", "values": {"volume": 22.37, "a": 3.505, "c": 37.847}, "minus_measured": {"volume": -0.14, "a": -0.011, "c": 0.007}, "volume_above_measured_percent": -0.6}, {"method": "revPBE", "program": "our DFT code", "caution": "Some of these results are doubtful; see the notes after them.", "values": {"volume": 38.59}, "minus_measured": {"volume": 16.08}, "volume_above_measured_percent": 71.5, "vCPU_hours": 0.11, "longest_run": "Our DFT code, revPBE relaxation (6 atoms, 128 k-points, 25 steps): 62 s on 4 vCPUs (AMD EPYC)"}, {"method": "RPBE", "program": "our DFT code", "caution": "Some of these results are doubtful; see the notes after them.", "values": {"volume": 35.47, "a": 3.716, "c": 53.372}, "minus_measured": {"volume": 12.96, "a": 0.2, "c": 15.532}, "volume_above_measured_percent": 57.6, "vCPU_hours": 0.099, "longest_run": "Our DFT code, RPBE relaxation (6 atoms, 128 k-points, 17 steps): 43 s on 4 vCPUs (AMD EPYC)"}], "GGAs with dispersion forces": [{"method": "BEEF-vdW", "program": "VASP 6.6.1", "values": {"volume": 26.42, "a": 3.68, "c": 40.557}, "minus_measured": {"volume": 3.91, "a": 0.164, "c": 2.717}, "volume_above_measured_percent": 17.4}, {"method": "optB86b-vdW", "program": "VASP 6.6.1", "values": {"volume": 23.16, "a": 3.552, "c": 38.149}, "minus_measured": {"volume": 0.65, "a": 0.036, "c": 0.309}, "volume_above_measured_percent": 2.9}, {"method": "optB88-vdW", "program": "VASP 6.6.1", "values": {"volume": 23.88, "a": 3.589, "c": 38.545}, "minus_measured": {"volume": 1.37, "a": 0.073, "c": 0.705}, "volume_above_measured_percent": 6.1}, {"method": "PBE+D3", "program": "our DFT code", "values": {"volume": 23.18, "a": 3.568, "c": 37.841}, "minus_measured": {"volume": 0.67, "a": 0.052, "c": 0.001}, "volume_above_measured_percent": 3.0, "vCPU_hours": 0.068, "longest_run": "Our DFT code, PBE+D3 relaxation (6 atoms, 128 k-points, 6 steps): 16 s on 4 vCPUs (AMD EPYC)"}, {"method": "rev-vdW-DF2", "program": "VASP 6.6.1", "values": {"volume": 23.51, "a": 3.566, "c": 38.419}, "minus_measured": {"volume": 1.0, "a": 0.05, "c": 0.579}, "volume_above_measured_percent": 4.5}, {"method": "revPBE+D3", "program": "our DFT code", "values": {"volume": 23.24, "a": 3.58, "c": 37.694}, "minus_measured": {"volume": 0.73, "a": 0.064, "c": -0.146}, "volume_above_measured_percent": 3.3, "vCPU_hours": 0.079, "longest_run": "Our DFT code, revPBE+D3 relaxation (6 atoms, 128 k-points, 7 steps): 16 s on 4 vCPUs (AMD EPYC)"}, {"method": "rVV10", "program": "VASP 6.6.1", "values": {"volume": 24.01, "a": 3.618, "c": 38.122}, "minus_measured": {"volume": 1.5, "a": 0.102, "c": 0.282}, "volume_above_measured_percent": 6.7}, {"method": "vdW-DF-cx", "program": "VASP 6.6.1", "values": {"volume": 22.49, "a": 3.519, "c": 37.755}, "minus_measured": {"volume": -0.02, "a": 0.003, "c": -0.085}, "volume_above_measured_percent": -0.1}, {"method": "vdW-DF2", "program": "VASP 6.6.1", "values": {"volume": 27.6, "a": 3.753, "c": 40.727}, "minus_measured": {"volume": 5.09, "a": 0.237, "c": 2.887}, "volume_above_measured_percent": 22.6}, {"method": "vdW-DF3-opt2", "program": "VASP 6.6.1", "values": {"volume": 23.26, "a": 3.554, "c": 38.276}, "minus_measured": {"volume": 0.75, "a": 0.038, "c": 0.436}, "volume_above_measured_percent": 3.3}], "meta-GGAs": [{"method": "LAK", "program": "VASP 6.6.1", "values": {"volume": 26.52, "a": 3.663, "c": 41.08}, "minus_measured": {"volume": 4.01, "a": 0.147, "c": 3.24}, "volume_above_measured_percent": 17.8}, {"method": "MS2", "program": "VASP 6.6.1", "values": {"volume": 22.36, "a": 3.504, "c": 37.853}, "minus_measured": {"volume": -0.15, "a": -0.012, "c": 0.013}, "volume_above_measured_percent": -0.6}, {"method": "revTPSS", "program": "VASP 6.6.1", "values": {"volume": 22.52, "a": 3.506, "c": 38.089}, "minus_measured": {"volume": 0.01, "a": -0.01, "c": 0.249}, "volume_above_measured_percent": 0.1}, {"method": "r²SCAN", "program": "our DFT code", "values": {"volume": 23.82, "a": 3.539, "c": 39.529}, "minus_measured": {"volume": 1.31, "a": 0.023, "c": 1.689}, "volume_above_measured_percent": 5.8, "vCPU_hours": 0.094, "longest_run": "Our DFT code, r²SCAN relaxation (6 atoms, 128 k-points, 6 steps): 22 s on 4 vCPUs (AMD EPYC)"}, {"method": "r²SCAN", "program": "VASP 6.6.1", "values": {"volume": 23.79, "a": 3.542, "c": 39.429}, "minus_measured": {"volume": 1.28, "a": 0.026, "c": 1.589}, "volume_above_measured_percent": 5.7}, {"method": "r²SCAN", "program": "ABINIT 10.8.3", "values": {"volume": 23.8, "a": 3.542, "c": 39.441}, "minus_measured": {"volume": 1.29, "a": 0.026, "c": 1.601}, "volume_above_measured_percent": 5.8}, {"method": "r²SCAN+D3", "program": "our DFT code", "values": {"volume": 22.93, "a": 3.517, "c": 38.538}, "minus_measured": {"volume": 0.42, "a": 0.001, "c": 0.698}, "volume_above_measured_percent": 1.9, "vCPU_hours": 0.1, "longest_run": "Our DFT code, r²SCAN+D3 relaxation (6 atoms, 128 k-points, 7 steps): 22 s on 4 vCPUs (AMD EPYC)"}, {"method": "r²SCAN+D4", "program": "our DFT code", "values": {"volume": 23.15, "a": 3.525, "c": 38.741}, "minus_measured": {"volume": 0.64, "a": 0.009, "c": 0.901}, "volume_above_measured_percent": 2.9, "vCPU_hours": 0.11, "longest_run": "Our DFT code, r²SCAN+D4 relaxation (6 atoms, 128 k-points, 7 steps): 24 s on 4 vCPUs (AMD EPYC)"}, {"method": "r²SCAN+rVV10", "program": "our DFT code", "values": {"volume": 22.61, "a": 3.502, "c": 38.315}, "minus_measured": {"volume": 0.1, "a": -0.014, "c": 0.475}, "volume_above_measured_percent": 0.5, "vCPU_hours": 0.13, "longest_run": "Our DFT code, r²SCAN+rVV10 relaxation (6 atoms, 128 k-points, 8 steps): 24 s on 4 vCPUs (AMD EPYC)"}, {"method": "SCAN", "program": "VASP 6.6.1", "values": {"volume": 23.39, "a": 3.537, "c": 38.846}, "minus_measured": {"volume": 0.88, "a": 0.021, "c": 1.006}, "volume_above_measured_percent": 3.9}], "hybrid functionals": [{"method": "B3LYP", "program": "our DFT code", "caution": "Some of these results are doubtful; see the notes after them.", "values": {"volume": 46.47}, "minus_measured": {"volume": 23.96}, "volume_above_measured_percent": 106.5, "vCPU_hours": 0.87, "longest_run": "Our DFT code, B3LYP relaxation (6 atoms, 49 k-points, 27 steps): 1.9 min on 16 vCPUs (Intel Xeon)"}, {"method": "HSE06", "program": "our DFT code", "values": {"volume": 24.09, "a": 3.555, "c": 39.621}, "minus_measured": {"volume": 1.58, "a": 0.039, "c": 1.781}, "volume_above_measured_percent": 7.0, "vCPU_hours": 0.35, "longest_run": "Our DFT code, r²SCAN relaxation (6 atoms, 128 k-points, 6 steps): 22 s on 4 vCPUs (AMD EPYC)"}, {"method": "HSE06", "program": "VASP 6.6.1", "values": {"volume": 24.21, "a": 3.555, "c": 39.813}, "minus_measured": {"volume": 1.7, "a": 0.039, "c": 1.973}, "volume_above_measured_percent": 7.6}, {"method": "HSE06+D3", "program": "our DFT code", "values": {"volume": 21.75, "a": 3.474, "c": 37.465}, "minus_measured": {"volume": -0.76, "a": -0.042, "c": -0.375}, "volume_above_measured_percent": -3.4, "vCPU_hours": 0.61, "longest_run": "Our DFT code, HSE06+D3 relaxation (6 atoms, 100 k-points, 7 steps): 40 s on 16 vCPUs (Intel Xeon)"}, {"method": "HSEsol", "program": "our DFT code", "values": {"volume": 22.39, "a": 3.476, "c": 38.524}, "minus_measured": {"volume": -0.12, "a": -0.04, "c": 0.684}, "volume_above_measured_percent": -0.5, "vCPU_hours": 1.2, "longest_run": "Our DFT code, HSEsol relaxation (6 atoms, 49 k-points, 6 steps): 2.8 min on 16 vCPUs (Intel Xeon)"}, {"method": "PBE0", "program": "our DFT code", "values": {"volume": 24.05, "a": 3.553, "c": 39.594}, "minus_measured": {"volume": 1.54, "a": 0.037, "c": 1.754}, "volume_above_measured_percent": 6.8, "vCPU_hours": 0.38, "longest_run": "Our DFT code, PBE0 single point with band energies (6 atoms, 121 k-points, bands at 3 k-points): 30 s on 16 vCPUs (Intel Xeon)"}, {"method": "r²SCAN0", "program": "our DFT code", "values": {"volume": 23.54, "a": 3.513, "c": 39.637}, "minus_measured": {"volume": 1.03, "a": -0.003, "c": 1.797}, "volume_above_measured_percent": 4.6, "vCPU_hours": 0.46, "longest_run": "Our DFT code, r²SCAN0 relaxation (6 atoms, 49 k-points, 5 steps): 35 s on 16 vCPUs (Intel Xeon)"}, {"method": "r²SCANh", "program": "our DFT code", "values": {"volume": 23.55, "a": 3.528, "c": 39.317}, "minus_measured": {"volume": 1.04, "a": 0.012, "c": 1.477}, "volume_above_measured_percent": 4.6, "vCPU_hours": 0.32, "longest_run": "Our DFT code, r²SCANh relaxation (6 atoms, 49 k-points, 7 steps): 24 s on 16 vCPUs (Intel Xeon)"}]}, "without_a_value": [{"methods": ["r²SCAN-L in VASP"], "why": "Our set-up doesn't run it."}, {"methods": ["OFR2 in VASP"], "why": "Our set-up doesn't run it."}], "notes_on_the_results": {"notes_on_several_methods": [{"methods": ["BLYP", "revPBE", "RPBE", "B3LYP"], "note": "Its relaxation moved far from the starting structure, so its bonding may differ from the real crystal's."}, {"methods": ["BLYP", "revPBE", "RPBE", "B3LYP"], "note": "Its layers, chains or molecules are all but unbound in this functional, so its volume probably depends on where the relaxation stopped."}]}}